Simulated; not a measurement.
{"formula": "FeAl2O4", "space_group": "Fd-3m", "property": "magnetic order and moments", "units": {}, "notes": ["The starting structure is a calculated one from the Materials Project, with 14 atoms in the primitive cell.", "The ground states with a U are in r²SCAN+U (U = 2.5 eV on Fe) and PBE+U (U = 3.5 eV on Fe).", "Each ground state has the lowest of a few collinear magnetic orders, which needn't be the real crystal's.", "A method without structure_from relaxed the crystal itself. Its time sums all of its runs on this crystal, with any search of magnetic orders. A method with structure_from starts from that ground state, whose runs its time leaves out, and so does one with relaxed_again_from, which then relaxes the crystal by its own method. Runs on elements and free atoms, which many crystals share, are mostly left out too. Machines differ, so like runs' times can differ severalfold. K-points are counted before symmetry."], "notes_on_several_methods": [{"methods": ["LDA, among collinear orders", "AM05, among collinear orders", "BLYP, among collinear orders", "PBE, among collinear orders", "PBEsol, among collinear orders", "revPBE, among collinear orders", "RPBE, among collinear orders", "optB86b-vdW, among collinear orders", "optB88-vdW, among collinear orders", "PBE+D3, among collinear orders", "rev-vdW-DF2, among collinear orders", "revPBE+D3, among collinear orders", "rVV10, among collinear orders", "vdW-DF-cx, among collinear orders", "vdW-DF2, among collinear orders", "vdW-DF3-opt2, among collinear orders"], "note": "The ground state's runs didn't search the filling of the open d or f shell, so a state of lower energy, perhaps with a gap, may have been missed."}], "caution": "Some of these results are doubtful; see the notes after them.", "measured": [{"quantity": "magnetic order", "value": "none", "conditions": "with only short-range spin correlations, down to 4 K, by polarised neutron scattering, on a polycrystal", "source": "Nair et al., arXiv:1405.4694, 2014"}], "calculated": {"the local density approximation": [{"method": "LDA, among collinear orders", "program": "our DFT code", "values": {"magnetic order": "antiferromagnetic"}, "vCPU_hours": 0.49, "longest_run": "Our DFT code, LDA single point (14 atoms, 9×9×9 k-mesh, spin-polarised): 2.3 min on 4 vCPUs (AMD EPYC)"}], "GGAs": [{"method": "AM05, among collinear orders", "program": "VASP 6.6.1", "values": {"magnetic order": "antiferromagnetic"}}, {"method": "BLYP, among collinear orders", "program": "our DFT code", "values": {"magnetic order": "antiferromagnetic"}, "vCPU_hours": 0.45, "longest_run": "Our DFT code, BLYP single point (14 atoms, 9×9×9 k-mesh, spin-polarised): 30 s on 4 vCPUs (AMD EPYC)"}, {"method": "PBE, among collinear orders", "program": "VASP 6.6.1", "values": {"magnetic order": "antiferromagnetic"}}, {"method": "PBE, among collinear orders", "program": "our DFT code", "values": {"magnetic order": "antiferromagnetic"}, "vCPU_hours": 0.39, "longest_run": "Our DFT code, PBE single point (14 atoms, 9×9×9 k-mesh, spin-polarised): 33 s on 4 vCPUs (AMD EPYC)"}, {"method": "PBEsol, among collinear orders", "program": "our DFT code", "values": {"magnetic order": "antiferromagnetic"}, "vCPU_hours": 0.39, "longest_run": "Our DFT code, PBEsol single point (14 atoms, 9×9×9 k-mesh, spin-polarised): 29 s on 4 vCPUs (AMD EPYC)"}, {"method": "PBEsol, among collinear orders", "program": "VASP 6.6.1", "values": {"magnetic order": "antiferromagnetic"}}, {"method": "revPBE, among collinear orders", "program": "our DFT code", "qualified_as": {"magnetic order": "undecided"}, "values": {"magnetic order": "antiferromagnetic"}, "vCPU_hours": 1.1, "longest_run": "Our DFT code, revPBE single point (14 atoms, 9×9×9 k-mesh, spin-polarised): 43 s on 4 vCPUs (Intel Xeon)"}, {"method": "RPBE, among collinear orders", "program": "our DFT code", "qualified_as": {"magnetic order": "undecided"}, "values": {"magnetic order": "antiferromagnetic"}, "vCPU_hours": 1.9, "longest_run": "Our DFT code, RPBE single point with band energies (14 atoms, 600 k-points, bands at 17 k-points, spin-polarised): 2.2 min on 4 vCPUs (Intel Xeon)"}], "GGAs with dispersion forces": [{"method": "BEEF-vdW, among collinear orders", "program": "VASP 6.6.1", "values": {"magnetic order": "antiferromagnetic"}}, {"method": "optB86b-vdW, among collinear orders", "program": "VASP 6.6.1", "values": {"magnetic order": "antiferromagnetic"}}, {"method": "optB88-vdW, among collinear orders", "program": "VASP 6.6.1", "values": {"magnetic order": "antiferromagnetic"}}, {"method": "PBE+D3, among collinear orders", "program": "our DFT code", "caution": "Some of these results are doubtful; see the notes after them.", "values": {"magnetic order": "antiferromagnetic"}, "vCPU_hours": 0.4, "longest_run": "Our DFT code, PBE+D3 single point (14 atoms, 9×9×9 k-mesh, spin-polarised): 30 s on 4 vCPUs (AMD EPYC)"}, {"method": "rev-vdW-DF2, among collinear orders", "program": "VASP 6.6.1", "values": {"magnetic order": "antiferromagnetic"}}, {"method": "revPBE+D3, among collinear orders", "program": "our DFT code", "qualified_as": {"magnetic order": "undecided"}, "caution": "Some of these results are doubtful; see the notes after them.", "values": {"magnetic order": "antiferromagnetic"}, "vCPU_hours": 1.5, "longest_run": "Our DFT code, revPBE+D3 relaxation (14 atoms, 7×7×7 k-mesh, spin-polarised, 9 steps): 59 s on 16 vCPUs (AMD EPYC)"}, {"method": "rVV10, among collinear orders", "program": "VASP 6.6.1", "qualified_as": {"magnetic order": "undecided"}, "values": {"magnetic order": "antiferromagnetic"}}, {"method": "vdW-DF-cx, among collinear orders", "program": "VASP 6.6.1", "values": {"magnetic order": "antiferromagnetic"}}, {"method": "vdW-DF2, among collinear orders", "program": "VASP 6.6.1", "qualified_as": {"magnetic order": "undecided"}, "values": {"magnetic order": "antiferromagnetic"}}, {"method": "vdW-DF3-opt2, among collinear orders", "program": "VASP 6.6.1", "values": {"magnetic order": "antiferromagnetic"}}], "meta-GGAs": [{"method": "LAK, among collinear orders", "program": "VASP 6.6.1", "values": {"magnetic order": "antiferromagnetic"}}, {"method": "MS2, among collinear orders", "program": "VASP 6.6.1", "qualified_as": {"magnetic order": "undecided"}, "values": {"magnetic order": "antiferromagnetic"}}, {"method": "revTPSS, among collinear orders", "program": "VASP 6.6.1", "qualified_as": {"magnetic order": "undecided"}, "values": {"magnetic order": "antiferromagnetic"}}, {"method": "r²SCAN+D3, among collinear orders", "program": "our DFT code", "caution": "Some of these results are doubtful; see the notes after them.", "values": {"magnetic order": "antiferromagnetic"}, "vCPU_hours": 2.1, "longest_run": "Our DFT code, r²SCAN+D3 single point (28 atoms, 350 k-points, spin-polarised): 90 s on 16 vCPUs (Intel Xeon)"}, {"method": "r²SCAN+D4, among collinear orders", "program": "our DFT code", "values": {"magnetic order": "antiferromagnetic"}, "vCPU_hours": 2.1, "longest_run": "Our DFT code, r²SCAN+D4 relaxation (28 atoms, 64 k-points, spin-polarised, 5 steps): 82 s on 16 vCPUs (Intel Xeon)"}, {"method": "r²SCAN+rVV10, among collinear orders", "program": "our DFT code", "values": {"magnetic order": "antiferromagnetic"}, "vCPU_hours": 3.0, "longest_run": "Our DFT code, r²SCAN+rVV10 relaxation (28 atoms, 150 k-points, spin-polarised, 10 steps): 93 s on 16 vCPUs (AMD EPYC)"}, {"method": "r²SCAN, among collinear orders", "program": "our DFT code", "values": {"magnetic order": "antiferromagnetic"}, "vCPU_hours": 2.5, "longest_run": "Our DFT code, r²SCAN single point (28 atoms, 350 k-points, spin-polarised): 1.7 min on 16 vCPUs (Intel Xeon)"}, {"method": "r²SCAN, among collinear orders", "program": "VASP 6.6.1", "values": {"magnetic order": "antiferromagnetic"}}], "functionals with a Hubbard U": [{"method": "PBE+U, among collinear orders", "program": "our DFT code", "values": {"magnetic order": "antiferromagnetic"}, "vCPU_hours": 0.8, "longest_run": "Our DFT code, PBE+U relaxation (14 atoms, 75 k-points, spin-polarised, 10 steps): 90 s on 4 vCPUs (Intel Xeon)", "notes_on_the_results": {"notes": ["Its relaxed structure has space group I4_1/amd."]}}, {"method": "r²SCAN+U, among collinear orders", "program": "our DFT code", "values": {"magnetic order": "antiferromagnetic"}, "vCPU_hours": 1.0, "longest_run": "Our DFT code, r²SCAN+U relaxation (14 atoms, 75 k-points, spin-polarised, 6 steps): 86 s on 4 vCPUs (Intel Xeon)", "notes_on_the_results": {"notes": ["Its relaxed structure has space group I4_1/amd."]}}], "hybrid functionals": [{"method": "B3LYP, among a few collinear orders from r²SCAN's search", "program": "our DFT code", "values": {"magnetic order": "antiferromagnetic"}, "vCPU_hours": 6.4, "longest_run": "Our DFT code, B3LYP relaxation (14 atoms, 4×4×4 k-mesh, spin-polarised, 4 steps): 5.9 min on 16 vCPUs (AMD EPYC)"}, {"method": "HSE06+D3, among a few collinear orders from r²SCAN's search", "program": "our DFT code", "caution": "Some of these results are doubtful; see the notes after them.", "values": {"magnetic order": "antiferromagnetic"}, "vCPU_hours": 7.1, "longest_run": "Our DFT code, HSE06 single point with band energies (14 atoms, 5×5×5 k-mesh, bands at 7 k-points, spin-polarised): 3.6 min on 16 vCPUs (Intel Xeon)"}, {"method": "HSE06, among a few collinear orders from r²SCAN's search", "program": "our DFT code", "values": {"magnetic order": "antiferromagnetic"}, "vCPU_hours": 5.7, "longest_run": "Our DFT code, HSE06 relaxation (14 atoms, 4×4×4 k-mesh, spin-polarised, 3 steps): 2.3 min on 16 vCPUs (Intel Xeon)"}, {"method": "HSEsol, among a few collinear orders from r²SCAN's search", "program": "our DFT code", "values": {"magnetic order": "antiferromagnetic"}, "vCPU_hours": 6.2, "longest_run": "Our DFT code, HSEsol relaxation (14 atoms, 4×4×4 k-mesh, spin-polarised, 4 steps): 5.0 min on 16 vCPUs (Intel Xeon)"}, {"method": "PBE0, among a few collinear orders from r²SCAN's search", "program": "our DFT code", "qualified_as": {"magnetic order": "undecided"}, "values": {"magnetic order": "antiferromagnetic"}, "vCPU_hours": 5.8, "longest_run": "Our DFT code, PBE0 single point (14 atoms, 4×4×4 k-mesh, spin-polarised): 2.1 min on 16 vCPUs (AMD EPYC)"}, {"method": "r²SCAN0, among a few collinear orders from r²SCAN's search", "program": "our DFT code", "values": {"magnetic order": "antiferromagnetic"}, "vCPU_hours": 7.3, "longest_run": "Our DFT code, r²SCAN0 relaxation (14 atoms, 4×4×4 k-mesh, spin-polarised, 4 steps): 6.7 min on 16 vCPUs (AMD EPYC)"}, {"method": "r²SCANh, among a few collinear orders from r²SCAN's search", "program": "our DFT code", "values": {"magnetic order": "antiferromagnetic"}, "vCPU_hours": 6.4, "longest_run": "Our DFT code, r²SCANh relaxation (14 atoms, 4×4×4 k-mesh, spin-polarised, 4 steps): 5.8 min on 16 vCPUs (Intel Xeon)"}]}, "without_a_value": [{"methods": ["r²SCAN in ABINIT"], "why": "It gave no result. It was stopped before it finished."}, {"methods": ["SCAN in VASP"], "why": "Our set-up doesn't run it."}, {"methods": ["r²SCAN-L in VASP"], "why": "Our set-up doesn't run it."}, {"methods": ["OFR2 in VASP"], "why": "Our set-up doesn't run it."}], "notes_on_the_results": {"notes_on_several_methods": [{"methods": ["PBE+D3, among collinear orders", "revPBE+D3, among collinear orders", "r²SCAN+D3, among collinear orders", "HSE06+D3, among a few collinear orders from r²SCAN's search"], "note": "D3's coefficients change steeply with this crystal's size, which may have given it a false cell, energy, modulus or magnetic order."}]}}